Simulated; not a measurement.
{"formula": "LaRhO3", "space_group": "Pnma", "property": "cell", "units": {"volume": "Å³ per atom", "a": "Å", "b": "Å", "c": "Å"}, "notes": ["The measured volume is a single paper's, mostly at room temperature, and other papers' can differ from it by 1 or 2%.", "A calculated cell leaves out zero-point and thermal expansion, unless its method names them.", "The starting structure is a measured one from the Crystallography Open Database, with 20 atoms in the primitive cell.", "A method without structure_from relaxed the crystal itself. Its time sums all of its runs on this crystal, with any search of magnetic orders. A method with structure_from starts from that ground state, whose runs its time leaves out, and so does one with relaxed_again_from, which then relaxes the crystal by its own method. Runs on elements and free atoms, which many crystals share, are mostly left out too. Machines differ, so like runs' times can differ severalfold. K-points are counted before symmetry."], "measured": [{"quantity": "volume", "value": 12.43, "conditions": "at 294 K", "source": "Macquart et al., Crystal Growth & Design, 2006; COD 4511446"}, {"quantity": "a", "value": 5.7, "conditions": "at 294 K", "source": "Macquart et al., Crystal Growth & Design, 2006; COD 4511446"}, {"quantity": "b", "value": 7.897, "conditions": "at 294 K", "source": "Macquart et al., Crystal Growth & Design, 2006; COD 4511446"}, {"quantity": "c", "value": 5.524, "conditions": "at 294 K", "source": "Macquart et al., Crystal Growth & Design, 2006; COD 4511446"}], "calculated": {"the local density approximation": [{"method": "LDA", "program": "our DFT code", "values": {"volume": 11.94, "a": 5.708, "b": 7.771, "c": 5.383}, "minus_measured": {"volume": -0.49, "a": 0.008, "b": -0.126, "c": -0.141}, "volume_above_measured_percent": -4.0, "vCPU_hours": 0.23, "longest_run": "Our DFT code, LDA single point (20 atoms, 192 k-points): 40 s on 4 vCPUs (Intel Xeon)"}], "GGAs": [{"method": "AM05", "program": "VASP 6.6.1", "values": {"volume": 12.27, "a": 5.771, "b": 7.829, "c": 5.429}, "minus_measured": {"volume": -0.16, "a": 0.071, "b": -0.068, "c": -0.095}, "volume_above_measured_percent": -1.3}, {"method": "BLYP", "program": "our DFT code", "values": {"volume": 13.35, "a": 5.927, "b": 8.031, "c": 5.61}, "minus_measured": {"volume": 0.92, "a": 0.227, "b": 0.134, "c": 0.086}, "volume_above_measured_percent": 7.4, "vCPU_hours": 0.19, "longest_run": "Our DFT code, BLYP single point with band energies (20 atoms, 96 k-points, bands at 11 k-points): 33 s on 4 vCPUs (Intel Xeon)"}, {"method": "PBE", "program": "VASP 6.6.1", "values": {"volume": 12.79, "a": 5.85, "b": 7.927, "c": 5.515}, "minus_measured": {"volume": 0.36, "a": 0.15, "b": 0.03, "c": -0.009}, "volume_above_measured_percent": 2.8}, {"method": "PBE", "program": "our DFT code", "values": {"volume": 12.78, "a": 5.848, "b": 7.928, "c": 5.515}, "minus_measured": {"volume": 0.35, "a": 0.148, "b": 0.031, "c": -0.009}, "volume_above_measured_percent": 2.8, "vCPU_hours": 0.2, "longest_run": "Our DFT code, PBE single point (20 atoms, 192 k-points): 33 s on 4 vCPUs (Intel Xeon)"}, {"method": "PBEsol", "program": "our DFT code", "values": {"volume": 12.26, "a": 5.77, "b": 7.831, "c": 5.426}, "minus_measured": {"volume": -0.17, "a": 0.07, "b": -0.066, "c": -0.098}, "volume_above_measured_percent": -1.4, "vCPU_hours": 0.14, "longest_run": "Our DFT code, PBEsol single point with band energies (20 atoms, 96 k-points, bands at 11 k-points): 29 s on 4 vCPUs (Intel Xeon)"}, {"method": "PBEsol", "program": "VASP 6.6.1", "values": {"volume": 12.26, "a": 5.772, "b": 7.828, "c": 5.425}, "minus_measured": {"volume": -0.17, "a": 0.072, "b": -0.069, "c": -0.099}, "volume_above_measured_percent": -1.4}, {"method": "revPBE", "program": "our DFT code", "values": {"volume": 13.03, "a": 5.885, "b": 7.974, "c": 5.552}, "minus_measured": {"volume": 0.6, "a": 0.185, "b": 0.077, "c": 0.028}, "volume_above_measured_percent": 4.8, "vCPU_hours": 0.21, "longest_run": "Our DFT code, revPBE single point with band energies (20 atoms, 96 k-points, bands at 11 k-points): 32 s on 4 vCPUs (Intel Xeon)"}, {"method": "RPBE", "program": "our DFT code", "values": {"volume": 13.12, "a": 5.899, "b": 7.993, "c": 5.566}, "minus_measured": {"volume": 0.69, "a": 0.199, "b": 0.096, "c": 0.042}, "volume_above_measured_percent": 5.5, "vCPU_hours": 0.19, "longest_run": "Our DFT code, RPBE relaxation (20 atoms, 72 k-points, 6 steps): 31 s on 4 vCPUs (Intel Xeon)"}], "GGAs with dispersion forces": [{"method": "BEEF-vdW", "program": "VASP 6.6.1", "values": {"volume": 13.02, "a": 5.87, "b": 7.971, "c": 5.564}, "minus_measured": {"volume": 0.59, "a": 0.17, "b": 0.074, "c": 0.04}, "volume_above_measured_percent": 4.7}, {"method": "optB86b-vdW", "program": "VASP 6.6.1", "values": {"volume": 12.52, "a": 5.803, "b": 7.885, "c": 5.472}, "minus_measured": {"volume": 0.09, "a": 0.103, "b": -0.012, "c": -0.052}, "volume_above_measured_percent": 0.7}, {"method": "optB88-vdW", "program": "VASP 6.6.1", "values": {"volume": 12.72, "a": 5.832, "b": 7.919, "c": 5.507}, "minus_measured": {"volume": 0.29, "a": 0.132, "b": 0.022, "c": -0.017}, "volume_above_measured_percent": 2.3}, {"method": "PBE+D3", "program": "our DFT code", "values": {"volume": 12.53, "a": 5.809, "b": 7.883, "c": 5.472}, "minus_measured": {"volume": 0.1, "a": 0.109, "b": -0.014, "c": -0.052}, "volume_above_measured_percent": 0.8, "vCPU_hours": 0.19, "longest_run": "Our DFT code, PBE+D3 relaxation (20 atoms, 72 k-points, 6 steps): 29 s on 4 vCPUs (Intel Xeon)"}, {"method": "rev-vdW-DF2", "program": "VASP 6.6.1", "values": {"volume": 12.55, "a": 5.809, "b": 7.889, "c": 5.478}, "minus_measured": {"volume": 0.12, "a": 0.109, "b": -0.008, "c": -0.046}, "volume_above_measured_percent": 0.9}, {"method": "revPBE+D3", "program": "our DFT code", "values": {"volume": 12.53, "a": 5.812, "b": 7.885, "c": 5.469}, "minus_measured": {"volume": 0.1, "a": 0.112, "b": -0.012, "c": -0.055}, "volume_above_measured_percent": 0.8, "vCPU_hours": 0.2, "longest_run": "Our DFT code, revPBE+D3 single point (20 atoms, 192 k-points): 32 s on 4 vCPUs (Intel Xeon)"}, {"method": "rVV10", "program": "VASP 6.6.1", "values": {"volume": 13.06, "a": 5.886, "b": 7.979, "c": 5.561}, "minus_measured": {"volume": 0.63, "a": 0.186, "b": 0.082, "c": 0.037}, "volume_above_measured_percent": 5.0}, {"method": "vdW-DF-cx", "program": "VASP 6.6.1", "values": {"volume": 12.36, "a": 5.781, "b": 7.855, "c": 5.443}, "minus_measured": {"volume": -0.07, "a": 0.081, "b": -0.042, "c": -0.081}, "volume_above_measured_percent": -0.6}, {"method": "vdW-DF2", "program": "VASP 6.6.1", "values": {"volume": 13.72, "a": 5.985, "b": 8.1, "c": 5.662}, "minus_measured": {"volume": 1.29, "a": 0.285, "b": 0.203, "c": 0.138}, "volume_above_measured_percent": 10.4}, {"method": "vdW-DF3-opt2", "program": "VASP 6.6.1", "values": {"volume": 12.5, "a": 5.802, "b": 7.879, "c": 5.467}, "minus_measured": {"volume": 0.07, "a": 0.102, "b": -0.018, "c": -0.057}, "volume_above_measured_percent": 0.5}], "meta-GGAs": [{"method": "LAK", "program": "VASP 6.6.1", "values": {"volume": 13.06, "a": 5.824, "b": 8.007, "c": 5.602}, "minus_measured": {"volume": 0.63, "a": 0.124, "b": 0.11, "c": 0.078}, "volume_above_measured_percent": 5.0}, {"method": "MS2", "program": "VASP 6.6.1", "values": {"volume": 12.41, "a": 5.732, "b": 7.884, "c": 5.494}, "minus_measured": {"volume": -0.02, "a": 0.032, "b": -0.013, "c": -0.03}, "volume_above_measured_percent": -0.1}, {"method": "revTPSS", "program": "VASP 6.6.1", "values": {"volume": 12.5, "a": 5.813, "b": 7.898, "c": 5.445}, "minus_measured": {"volume": 0.07, "a": 0.113, "b": 0.001, "c": -0.079}, "volume_above_measured_percent": 0.5}, {"method": "r²SCAN", "program": "our DFT code", "values": {"volume": 12.54, "a": 5.751, "b": 7.904, "c": 5.516}, "minus_measured": {"volume": 0.11, "a": 0.051, "b": 0.007, "c": -0.008}, "volume_above_measured_percent": 0.8, "vCPU_hours": 0.2, "longest_run": "Our DFT code, r²SCAN single point (20 atoms, 192 k-points): 25 s on 4 vCPUs (AMD EPYC)"}, {"method": "r²SCAN", "program": "VASP 6.6.1", "values": {"volume": 12.53, "a": 5.749, "b": 7.902, "c": 5.517}, "minus_measured": {"volume": 0.1, "a": 0.049, "b": 0.005, "c": -0.007}, "volume_above_measured_percent": 0.8}, {"method": "r²SCAN", "program": "ABINIT 10.8.3", "values": {"volume": 12.61, "a": 5.766, "b": 7.918, "c": 5.524}, "minus_measured": {"volume": 0.18, "a": 0.066, "b": 0.021, "c": 0.0}, "volume_above_measured_percent": 1.4}, {"method": "r²SCAN+D3", "program": "our DFT code", "values": {"volume": 12.42, "a": 5.728, "b": 7.883, "c": 5.502}, "minus_measured": {"volume": -0.01, "a": 0.028, "b": -0.014, "c": -0.022}, "volume_above_measured_percent": -0.1, "vCPU_hours": 0.22, "longest_run": "Our DFT code, r²SCAN+D3 single point (20 atoms, 150 k-points): 36 s on 4 vCPUs (Intel Xeon)"}, {"method": "r²SCAN+D4", "program": "our DFT code", "values": {"volume": 12.44, "a": 5.731, "b": 7.885, "c": 5.504}, "minus_measured": {"volume": 0.01, "a": 0.031, "b": -0.012, "c": -0.02}, "volume_above_measured_percent": 0.0, "vCPU_hours": 0.23, "longest_run": "Our DFT code, r²SCAN+D4 single point (20 atoms, 192 k-points): 48 s on 4 vCPUs (Intel Xeon)"}, {"method": "r²SCAN+rVV10", "program": "our DFT code", "values": {"volume": 12.41, "a": 5.724, "b": 7.884, "c": 5.502}, "minus_measured": {"volume": -0.02, "a": 0.024, "b": -0.013, "c": -0.022}, "volume_above_measured_percent": -0.2, "vCPU_hours": 0.24, "longest_run": "Our DFT code, r²SCAN+rVV10 single point (20 atoms, 36 k-points, spin-polarised): 28 s on 4 vCPUs (Intel Xeon)"}, {"method": "SCAN", "program": "VASP 6.6.1", "values": {"volume": 12.46, "a": 5.718, "b": 7.891, "c": 5.522}, "minus_measured": {"volume": 0.03, "a": 0.018, "b": -0.006, "c": -0.002}, "volume_above_measured_percent": 0.2}], "hybrid functionals": [{"method": "B3LYP", "program": "our DFT code", "values": {"volume": 12.88, "a": 5.802, "b": 7.963, "c": 5.573}, "minus_measured": {"volume": 0.45, "a": 0.102, "b": 0.066, "c": 0.049}, "volume_above_measured_percent": 3.6, "vCPU_hours": 2.8, "longest_run": "Our DFT code, B3LYP single point (20 atoms, 32 k-points, spin-polarised): 3.5 min on 16 vCPUs (Intel Xeon)"}, {"method": "HSE06", "program": "our DFT code", "values": {"volume": 12.36, "a": 5.712, "b": 7.87, "c": 5.498}, "minus_measured": {"volume": -0.07, "a": 0.012, "b": -0.027, "c": -0.026}, "volume_above_measured_percent": -0.6, "vCPU_hours": 2.3, "longest_run": "Our DFT code, HSE06 single point (20 atoms, 32 k-points, spin-polarised): 2.5 min on 16 vCPUs (AMD EPYC)"}, {"method": "HSE06", "program": "VASP 6.6.1", "values": {"volume": 12.33, "a": 5.71, "b": 7.865, "c": 5.493}, "minus_measured": {"volume": -0.1, "a": 0.01, "b": -0.032, "c": -0.031}, "volume_above_measured_percent": -0.8}, {"method": "HSE06+D3", "program": "our DFT code", "values": {"volume": 12.05, "a": 5.653, "b": 7.813, "c": 5.456}, "minus_measured": {"volume": -0.38, "a": -0.047, "b": -0.084, "c": -0.068}, "volume_above_measured_percent": -3.1, "vCPU_hours": 2.0, "longest_run": "Our DFT code, HSE06+D3 single point (20 atoms, 32 k-points, spin-polarised): 2.4 min on 16 vCPUs (AMD EPYC)"}, {"method": "HSEsol", "program": "our DFT code", "values": {"volume": 12.04, "a": 5.651, "b": 7.808, "c": 5.456}, "minus_measured": {"volume": -0.39, "a": -0.049, "b": -0.089, "c": -0.068}, "volume_above_measured_percent": -3.2, "vCPU_hours": 5.4, "longest_run": "Our DFT code, HSEsol relaxation (20 atoms, 32 k-points, 7 steps): 6.0 min on 16 vCPUs (AMD EPYC)"}, {"method": "PBE0", "program": "our DFT code", "values": {"volume": 12.37, "a": 5.709, "b": 7.873, "c": 5.503}, "minus_measured": {"volume": -0.06, "a": 0.009, "b": -0.024, "c": -0.021}, "volume_above_measured_percent": -0.5, "vCPU_hours": 2.3, "longest_run": "Our DFT code, PBE0 single point (20 atoms, 32 k-points, spin-polarised): 2.5 min on 16 vCPUs (AMD EPYC)"}, {"method": "r²SCAN0", "program": "our DFT code", "values": {"volume": 12.28, "a": 5.662, "b": 7.864, "c": 5.514}, "minus_measured": {"volume": -0.15, "a": -0.038, "b": -0.033, "c": -0.01}, "volume_above_measured_percent": -1.3, "vCPU_hours": 2.8, "longest_run": "Our DFT code, r²SCAN0 single point (20 atoms, 32 k-points, spin-polarised): 3.9 min on 16 vCPUs (AMD EPYC)"}, {"method": "r²SCANh", "program": "our DFT code", "values": {"volume": 12.42, "a": 5.711, "b": 7.888, "c": 5.516}, "minus_measured": {"volume": -0.01, "a": 0.011, "b": -0.009, "c": -0.008}, "volume_above_measured_percent": -0.1, "vCPU_hours": 2.5, "longest_run": "Our DFT code, r²SCANh single point (20 atoms, 32 k-points, spin-polarised): 3.3 min on 16 vCPUs (AMD EPYC)"}]}, "without_a_value": [{"methods": ["r²SCAN-L in VASP"], "why": "Our set-up doesn't run it."}, {"methods": ["OFR2 in VASP"], "why": "Our set-up doesn't run it."}]}